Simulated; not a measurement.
{"formula": "CsBa2SnS4Cl", "space_group": "P2_1/c", "property": "cell", "units": {"volume": "Å³ per atom", "a": "Å", "b": "Å", "c": "Å", "β": "degrees"}, "notes": ["The measured volume is a single paper's, mostly at room temperature, and other papers' can differ from it by 1 or 2%.", "A calculated cell leaves out zero-point and thermal expansion, unless its method names them.", "The starting structure is a measured one from the Crystallography Open Database, with 36 atoms in the primitive cell.", "The measured cell has been carried to the calculated one's setting, which needn't be its paper's.", "A method without structure_from relaxed the crystal itself. Its time sums all of its runs on this crystal, with any search of magnetic orders. A method with structure_from starts from that ground state, whose runs its time leaves out, and so does one with relaxed_again_from, which then relaxes the crystal by its own method. Runs on elements and free atoms, which many crystals share, are mostly left out too. Machines differ, so like runs' times can differ severalfold. K-points are counted before symmetry."], "measured": [{"quantity": "volume", "value": 30.44, "conditions": "at 153 K", "source": "Li et al., Journal of Solid State Chemistry, 2015; COD 1561913"}, {"quantity": "a", "value": 9.946, "conditions": "at 153 K", "source": "Li et al., Journal of Solid State Chemistry, 2015; COD 1561913"}, {"quantity": "b", "value": 8.793, "conditions": "at 153 K", "source": "Li et al., Journal of Solid State Chemistry, 2015; COD 1561913"}, {"quantity": "c", "value": 12.532, "conditions": "at 153 K", "source": "Li et al., Journal of Solid State Chemistry, 2015; COD 1561913"}, {"quantity": "β", "value": 90.75, "conditions": "at 153 K", "source": "Li et al., Journal of Solid State Chemistry, 2015; COD 1561913"}], "calculated": {"the local density approximation": [{"method": "LDA", "program": "our DFT code", "values": {"volume": 28.81, "a": 9.818, "b": 8.661, "c": 12.196, "β": 90.75}, "minus_measured": {"volume": -1.63, "a": -0.128, "b": -0.132, "c": -0.336, "β": 0.0}, "volume_above_measured_percent": -5.4, "vCPU_hours": 1.0, "longest_run": "Our DFT code, LDA single point (36 atoms, 12 k-points, spin-polarised): 65 s on 16 vCPUs (Intel Xeon)"}], "GGAs": [{"method": "AM05", "program": "VASP 6.6.1", "values": {"volume": 31.01, "a": 9.981, "b": 8.871, "c": 12.61, "β": 91.06}, "minus_measured": {"volume": 0.57, "a": 0.035, "b": 0.078, "c": 0.078, "β": 0.31}, "volume_above_measured_percent": 1.9}, {"method": "BLYP", "program": "our DFT code", "values": {"volume": 34.42, "a": 10.218, "b": 9.23, "c": 13.143, "β": 91.43}, "minus_measured": {"volume": 3.98, "a": 0.272, "b": 0.437, "c": 0.611, "β": 0.68}, "volume_above_measured_percent": 13.1, "vCPU_hours": 0.83, "longest_run": "Our DFT code, BLYP single point with band energies (36 atoms, 8 k-points, bands at 35 k-points): 74 s on 16 vCPUs (Intel Xeon)"}, {"method": "PBE", "program": "VASP 6.6.1", "values": {"volume": 32.12, "a": 10.074, "b": 8.984, "c": 12.778, "β": 91.09}, "minus_measured": {"volume": 1.68, "a": 0.128, "b": 0.191, "c": 0.246, "β": 0.34}, "volume_above_measured_percent": 5.5}, {"method": "PBE", "program": "our DFT code", "values": {"volume": 32.12, "a": 10.075, "b": 8.984, "c": 12.78, "β": 91.16}, "minus_measured": {"volume": 1.68, "a": 0.129, "b": 0.191, "c": 0.248, "β": 0.41}, "volume_above_measured_percent": 5.5, "vCPU_hours": 0.61, "longest_run": "Our DFT code, PBE single point with band energies (36 atoms, 8 k-points, bands at 34 k-points): 37 s on 16 vCPUs (Intel Xeon)"}, {"method": "PBEsol", "program": "our DFT code", "values": {"volume": 30.07, "a": 9.928, "b": 8.781, "c": 12.421, "β": 90.91}, "minus_measured": {"volume": -0.37, "a": -0.018, "b": -0.012, "c": -0.111, "β": 0.16}, "volume_above_measured_percent": -1.2, "vCPU_hours": 0.83, "longest_run": "Our DFT code, PBEsol single point with band energies (36 atoms, 12 k-points, bands at 49 k-points): 58 s on 16 vCPUs (Intel Xeon)"}, {"method": "PBEsol", "program": "VASP 6.6.1", "values": {"volume": 30.08, "a": 9.927, "b": 8.781, "c": 12.422, "β": 90.89}, "minus_measured": {"volume": -0.36, "a": -0.019, "b": -0.012, "c": -0.11, "β": 0.14}, "volume_above_measured_percent": -1.2}, {"method": "revPBE", "program": "our DFT code", "values": {"volume": 33.81, "a": 10.176, "b": 9.165, "c": 13.055, "β": 91.44}, "minus_measured": {"volume": 3.37, "a": 0.23, "b": 0.372, "c": 0.523, "β": 0.69}, "volume_above_measured_percent": 11.1, "vCPU_hours": 0.78, "longest_run": "Our DFT code, revPBE relaxation (36 atoms, 12 k-points, 6 steps): 82 s on 16 vCPUs (Intel Xeon)"}, {"method": "RPBE", "program": "our DFT code", "values": {"volume": 34.41, "a": 10.2, "b": 9.242, "c": 13.144, "β": 91.5}, "minus_measured": {"volume": 3.97, "a": 0.254, "b": 0.449, "c": 0.612, "β": 0.75}, "volume_above_measured_percent": 13.0, "vCPU_hours": 1.1, "longest_run": "Our DFT code, RPBE single point with band energies (36 atoms, 8 k-points, bands at 35 k-points): 2.4 min on 16 vCPUs (Intel Xeon)"}], "GGAs with dispersion forces": [{"method": "BEEF-vdW", "program": "VASP 6.6.1", "values": {"volume": 32.76, "a": 10.129, "b": 9.044, "c": 12.875, "β": 91.09}, "minus_measured": {"volume": 2.32, "a": 0.183, "b": 0.251, "c": 0.343, "β": 0.34}, "volume_above_measured_percent": 7.6}, {"method": "optB86b-vdW", "program": "VASP 6.6.1", "values": {"volume": 30.57, "a": 9.985, "b": 8.822, "c": 12.495, "β": 90.82}, "minus_measured": {"volume": 0.13, "a": 0.039, "b": 0.029, "c": -0.037, "β": 0.07}, "volume_above_measured_percent": 0.4}, {"method": "optB88-vdW", "program": "VASP 6.6.1", "values": {"volume": 31.03, "a": 10.016, "b": 8.876, "c": 12.566, "β": 90.81}, "minus_measured": {"volume": 0.59, "a": 0.07, "b": 0.083, "c": 0.034, "β": 0.06}, "volume_above_measured_percent": 1.9}, {"method": "PBE+D3", "program": "our DFT code", "values": {"volume": 30.64, "a": 9.983, "b": 8.839, "c": 12.503, "β": 90.96}, "minus_measured": {"volume": 0.2, "a": 0.037, "b": 0.046, "c": -0.029, "β": 0.21}, "volume_above_measured_percent": 0.6, "vCPU_hours": 0.98, "longest_run": "Our DFT code, PBE+D3 relaxation (36 atoms, 12 k-points, 6 steps): 84 s on 16 vCPUs (Intel Xeon)"}, {"method": "rev-vdW-DF2", "program": "VASP 6.6.1", "values": {"volume": 30.72, "a": 9.992, "b": 8.844, "c": 12.515, "β": 90.83}, "minus_measured": {"volume": 0.28, "a": 0.046, "b": 0.051, "c": -0.017, "β": 0.08}, "volume_above_measured_percent": 0.9}, {"method": "revPBE+D3", "program": "our DFT code", "values": {"volume": 30.76, "a": 10.015, "b": 8.849, "c": 12.495, "β": 91.08}, "minus_measured": {"volume": 0.32, "a": 0.069, "b": 0.056, "c": -0.037, "β": 0.33}, "volume_above_measured_percent": 1.0, "vCPU_hours": 1.1, "longest_run": "Our DFT code, revPBE+D3 single point with band energies (36 atoms, 12 k-points, bands at 34 k-points): 82 s on 16 vCPUs (Intel Xeon)"}, {"method": "rVV10", "program": "VASP 6.6.1", "values": {"volume": 31.3, "a": 10.049, "b": 8.91, "c": 12.586, "β": 90.71}, "minus_measured": {"volume": 0.86, "a": 0.103, "b": 0.117, "c": 0.054, "β": -0.04}, "volume_above_measured_percent": 2.8}, {"method": "vdW-DF-cx", "program": "VASP 6.6.1", "values": {"volume": 30.21, "a": 9.958, "b": 8.788, "c": 12.427, "β": 90.83}, "minus_measured": {"volume": -0.23, "a": 0.012, "b": -0.005, "c": -0.105, "β": 0.08}, "volume_above_measured_percent": -0.8}, {"method": "vdW-DF2", "program": "VASP 6.6.1", "values": {"volume": 33.59, "a": 10.225, "b": 9.129, "c": 12.954, "β": 90.91}, "minus_measured": {"volume": 3.15, "a": 0.279, "b": 0.336, "c": 0.422, "β": 0.16}, "volume_above_measured_percent": 10.3}, {"method": "vdW-DF3-opt2", "program": "VASP 6.6.1", "values": {"volume": 30.43, "a": 9.969, "b": 8.818, "c": 12.464, "β": 90.78}, "minus_measured": {"volume": -0.01, "a": 0.023, "b": 0.025, "c": -0.068, "β": 0.03}, "volume_above_measured_percent": 0.0}], "meta-GGAs": [{"method": "LAK", "program": "VASP 6.6.1", "values": {"volume": 32.19, "a": 10.09, "b": 8.986, "c": 12.781, "β": 90.9}, "minus_measured": {"volume": 1.75, "a": 0.144, "b": 0.193, "c": 0.249, "β": 0.15}, "volume_above_measured_percent": 5.7}, {"method": "MS2", "program": "VASP 6.6.1", "values": {"volume": 31.43, "a": 10.034, "b": 8.906, "c": 12.662, "β": 90.95}, "minus_measured": {"volume": 0.99, "a": 0.088, "b": 0.113, "c": 0.13, "β": 0.2}, "volume_above_measured_percent": 3.2}, {"method": "r²SCAN", "program": "our DFT code", "values": {"volume": 31.47, "a": 10.039, "b": 8.904, "c": 12.676, "β": 90.87}, "minus_measured": {"volume": 1.03, "a": 0.093, "b": 0.111, "c": 0.144, "β": 0.12}, "volume_above_measured_percent": 3.4, "vCPU_hours": 0.54, "longest_run": "Our DFT code, r²SCAN single point with band energies (36 atoms, 12 k-points, bands at 10 k-points): 26 s on 16 vCPUs (Intel Xeon)"}, {"method": "r²SCAN", "program": "VASP 6.6.1", "values": {"volume": 31.47, "a": 10.038, "b": 8.904, "c": 12.678, "β": 90.89}, "minus_measured": {"volume": 1.03, "a": 0.092, "b": 0.111, "c": 0.146, "β": 0.14}, "volume_above_measured_percent": 3.4}, {"method": "r²SCAN", "program": "ABINIT 10.8.3", "values": {"volume": 31.71, "a": 10.072, "b": 8.925, "c": 12.699, "β": 90.85}, "minus_measured": {"volume": 1.27, "a": 0.126, "b": 0.132, "c": 0.167, "β": 0.1}, "volume_above_measured_percent": 4.2}, {"method": "r²SCAN+D3", "program": "our DFT code", "values": {"volume": 30.8, "a": 9.988, "b": 8.84, "c": 12.561, "β": 90.78}, "minus_measured": {"volume": 0.36, "a": 0.042, "b": 0.047, "c": 0.029, "β": 0.03}, "volume_above_measured_percent": 1.2, "vCPU_hours": 0.92, "longest_run": "Our DFT code, r²SCAN+D3 single point with band energies (36 atoms, 12 k-points, bands at 56 k-points): 52 s on 16 vCPUs (Intel Xeon)"}, {"method": "r²SCAN+D4", "program": "our DFT code", "values": {"volume": 31.04, "a": 10.005, "b": 8.862, "c": 12.604, "β": 90.81}, "minus_measured": {"volume": 0.6, "a": 0.059, "b": 0.069, "c": 0.072, "β": 0.06}, "volume_above_measured_percent": 2.0, "vCPU_hours": 1.0, "longest_run": "Our DFT code, r²SCAN+D4 single point with band energies (36 atoms, 12 k-points, bands at 34 k-points): 44 s on 16 vCPUs (Intel Xeon)"}, {"method": "r²SCAN+rVV10", "program": "our DFT code", "values": {"volume": 30.68, "a": 9.986, "b": 8.824, "c": 12.534, "β": 90.74}, "minus_measured": {"volume": 0.24, "a": 0.04, "b": 0.031, "c": 0.002, "β": -0.01}, "volume_above_measured_percent": 0.8, "vCPU_hours": 0.77, "longest_run": "Our DFT code, r²SCAN+rVV10 single point with band energies (36 atoms, 12 k-points, bands at 55 k-points): 39 s on 16 vCPUs (AMD EPYC)"}, {"method": "SCAN", "program": "VASP 6.6.1", "values": {"volume": 31.29, "a": 10.027, "b": 8.885, "c": 12.645, "β": 90.9}, "minus_measured": {"volume": 0.85, "a": 0.081, "b": 0.092, "c": 0.113, "β": 0.15}, "volume_above_measured_percent": 2.8}], "hybrid functionals": [{"method": "B3LYP", "program": "our DFT code", "values": {"volume": 33.4, "a": 10.139, "b": 9.124, "c": 13.002, "β": 91.27}, "minus_measured": {"volume": 2.96, "a": 0.193, "b": 0.331, "c": 0.47, "β": 0.52}, "volume_above_measured_percent": 9.7, "vCPU_hours": 1.9, "longest_run": "Our DFT code, B3LYP relaxation (36 atoms, 4 k-points, 6 steps): 91 s on 32 vCPUs (Intel Xeon)"}, {"method": "HSE06", "program": "our DFT code", "values": {"volume": 31.59, "a": 10.019, "b": 8.928, "c": 12.716, "β": 91.06}, "minus_measured": {"volume": 1.15, "a": 0.073, "b": 0.135, "c": 0.184, "β": 0.31}, "volume_above_measured_percent": 3.8, "vCPU_hours": 2.7, "longest_run": "Our DFT code, HSE06 relaxation (36 atoms, 4 k-points, 5 steps): 2.5 min on 32 vCPUs (Intel Xeon)"}, {"method": "HSE06", "program": "VASP 6.6.1", "values": {"volume": 31.61, "a": 10.034, "b": 8.927, "c": 12.705, "β": 90.99}, "minus_measured": {"volume": 1.17, "a": 0.088, "b": 0.134, "c": 0.173, "β": 0.24}, "volume_above_measured_percent": 3.8}, {"method": "HSE06+D3", "program": "our DFT code", "values": {"volume": 29.68, "a": 9.884, "b": 8.741, "c": 12.367, "β": 90.74}, "minus_measured": {"volume": -0.76, "a": -0.062, "b": -0.052, "c": -0.165, "β": -0.01}, "volume_above_measured_percent": -2.5, "vCPU_hours": 2.6, "longest_run": "Our DFT code, r²SCAN+rVV10 single point with band energies (36 atoms, 12 k-points, bands at 28 k-points): 1.7 min on 16 vCPUs (Intel Xeon)"}, {"method": "HSEsol", "program": "our DFT code", "values": {"volume": 30.2, "a": 9.915, "b": 8.79, "c": 12.475, "β": 90.9}, "minus_measured": {"volume": -0.24, "a": -0.031, "b": -0.003, "c": -0.057, "β": 0.15}, "volume_above_measured_percent": -0.8, "vCPU_hours": 10, "longest_run": "Our DFT code, HSEsol relaxation (36 atoms, 4 k-points, 5 steps): 13 min on 32 vCPUs (Intel Xeon)"}, {"method": "PBE0", "program": "our DFT code", "values": {"volume": 31.52, "a": 10.017, "b": 8.918, "c": 12.703, "β": 91.04}, "minus_measured": {"volume": 1.08, "a": 0.071, "b": 0.125, "c": 0.171, "β": 0.29}, "volume_above_measured_percent": 3.5, "vCPU_hours": 2.3, "longest_run": "Our DFT code, PBE0 relaxation (36 atoms, 4 k-points, 5 steps): 2.0 min on 32 vCPUs (Intel Xeon)"}, {"method": "r²SCAN0", "program": "our DFT code", "values": {"volume": 31.21, "a": 10.009, "b": 8.879, "c": 12.644, "β": 90.87}, "minus_measured": {"volume": 0.77, "a": 0.063, "b": 0.086, "c": 0.112, "β": 0.12}, "volume_above_measured_percent": 2.5, "vCPU_hours": 2.8, "longest_run": "Our DFT code, r²SCAN single point with band energies (36 atoms, 12 k-points, bands at 34 k-points): 2.9 min on 16 vCPUs (Intel Xeon)"}, {"method": "r²SCANh", "program": "our DFT code", "values": {"volume": 31.37, "a": 10.026, "b": 8.893, "c": 12.668, "β": 90.88}, "minus_measured": {"volume": 0.93, "a": 0.08, "b": 0.1, "c": 0.136, "β": 0.13}, "volume_above_measured_percent": 3.1, "vCPU_hours": 3.4, "longest_run": "Our DFT code, r²SCANh relaxation (36 atoms, 4 k-points, 5 steps): 4.4 min on 32 vCPUs (Intel Xeon)"}]}, "without_a_value": [{"methods": ["revTPSS in VASP"], "why": "Our set-up doesn't run it."}, {"methods": ["r²SCAN-L in VASP"], "why": "Our set-up doesn't run it."}, {"methods": ["OFR2 in VASP"], "why": "Our set-up doesn't run it."}]}